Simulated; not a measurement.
{"formula": "NiF2", "space_group": "P4_2/mnm", "property": "heat capacity and entropy", "units": {"heat capacity": "J/(K·mol of atoms)", "standard entropy": "J/(K·mol of atoms)"}, "notes": ["A measured heat capacity is at constant pressure, and so tends to lie above one at constant volume. It also includes any share of the spins and of the conduction electrons.", "A measured entropy includes any share of the spins and of the conduction electrons, and what expansion adds, which a value at a fixed volume leaves out.", "The starting structure is a measured one from the Crystallography Open Database, with 6 atoms in the primitive cell.", "The ground states with a U are in r²SCAN+U (U = 2.4 eV on Ni).", "Each ground state has the lowest of a few collinear magnetic orders, which needn't be the real crystal's.", "A method without structure_from relaxed the crystal itself. Its time sums all of its runs on this crystal, with any search of magnetic orders. A method with structure_from starts from that ground state, whose runs its time leaves out, and so does one with relaxed_again_from, which then relaxes the crystal by its own method. Runs on elements and free atoms, which many crystals share, are mostly left out too. Machines differ, so like runs' times can differ severalfold. K-points are counted before symmetry."], "measured": [{"quantity": "heat capacity", "value": 21.37, "conditions": "at 298.15 K", "source": "quoted by the CRC Handbook of Chemistry and Physics, 2000"}, {"quantity": "standard entropy", "value": 24.53, "conditions": "at 298.15 K", "source": "quoted by the CRC Handbook of Chemistry and Physics, 2000"}], "calculated": {"learned potentials": [{"method": "PET-OMat, quasi-harmonic to first order, at constant pressure, on a structure that the potential relaxed and DFT didn't, at 300 K", "program": "the learned potential PET-OMat", "relaxed_again_from": "r²SCAN+U", "calculation": "quasi-harmonic phonons in a learned potential", "values": {"heat capacity": 21.4}, "minus_measured": {"heat capacity": 0.0}, "vCPU_hours": 0.074, "longest_run": "The learned potential PET-OMat, relaxation, and quasi-harmonic phonons in supercells (6-atom unit cell): 59 s on 4 vCPUs (Intel Xeon)"}], "GGAs": [{"method": "PBEsol, quasi-harmonic to first order, at constant pressure, with the electrons' part, if any, at 300 K, on the crystal relaxed again in that", "program": "The DFT code; the learned potential PET-OMat", "relaxed_again_from": "r²SCAN+U", "calculation": "quasi-harmonic phonons", "magnetic_order_of_its_ground_state": "antiferromagnetic", "notes": ["Learned potentials only chose its wavevectors and screened its stability."], "values": {"heat capacity": 21.3}, "minus_measured": {"heat capacity": -0.1}, "vCPU_hours": 15, "longest_run": "PBEsol single point (36 atoms, 64 k-points, spin-polarised): 2.8 min on 16 vCPUs (Intel Xeon)"}], "functionals with a Hubbard U": [{"method": "r²SCAN+U, quasi-harmonic to first order, at constant pressure, with the electrons' part, if any, at 300 K", "program": "The DFT code; the learned potential PET-OMat", "structure_from": "r²SCAN+U", "calculation": "quasi-harmonic phonons", "magnetic_order_of_its_ground_state": "antiferromagnetic", "notes": ["Learned potentials only chose its wavevectors and screened its stability."], "values": {"heat capacity": 21.0}, "minus_measured": {"heat capacity": -0.4}, "vCPU_hours": 15, "longest_run": "r²SCAN+U single point (36 atoms, 24 k-points, spin-polarised): 3.5 min on 16 vCPUs (Intel Xeon)"}]}, "without_a_value": [{"methods": ["quasi-harmonic phonons in a learned potential (potential: PET-MAD)"], "why": "Our set-up doesn't run it: PET-MAD learned from calculations without spin."}, {"methods": ["quasi-harmonic phonons in a learned potential (potential: PET-OMAD)"], "why": "Our set-up doesn't run it: PET-OMAD learned from calculations without spin."}]}